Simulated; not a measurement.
{"formula": "InBr", "space_group": "Cmcm", "property": "cell", "units": {"volume": "Å³ per atom", "a": "Å", "b": "Å", "c": "Å"}, "notes": ["The measured volume is a single paper's, mostly at room temperature, and other papers' can differ from it by 1 or 2%.", "A calculated cell leaves out zero-point and thermal expansion, unless its method names them.", "The starting structure is a measured one from the Crystallography Open Database, with 4 atoms in the primitive cell.", "A method without structure_from relaxed the crystal itself. Its time sums all of its runs on this crystal, with any search of magnetic orders. A method with structure_from starts from that ground state, whose runs its time leaves out, and so does one with relaxed_again_from, which then relaxes the crystal by its own method. Runs on elements and free atoms, which many crystals share, are mostly left out too. Machines differ, so like runs' times can differ severalfold. K-points are counted before symmetry."], "notes_on_several_methods": [{"methods": ["MACE-MPA-0 (a learned potential that was trained on PBE), at its own relaxed structure and not DFT's", "PET-MAD (a learned potential that was trained on r²SCAN), at its own relaxed structure and not DFT's", "PET-OMat (a learned potential that was trained on PBE), at its own relaxed structure and not DFT's", "PET-OMATPES (a learned potential that was trained on r²SCAN), at its own relaxed structure and not DFT's"], "note": "If its parts are held together only weakly, the volume can be far off, since the energy then changes little with the gaps between them and no potential has dispersion."}], "caution": "Some of these results are doubtful; see the notes after them.", "measured": [{"quantity": "volume", "value": 32.67, "conditions": "at an unlisted temperature", "source": "Wyckoff, Crystal Structures, volume 1, 1963; COD 9008982"}, {"quantity": "a", "value": 4.46, "conditions": "at an unlisted temperature", "source": "Wyckoff, Crystal Structures, volume 1, 1963; COD 9008982"}, {"quantity": "b", "value": 12.39, "conditions": "at an unlisted temperature", "source": "Wyckoff, Crystal Structures, volume 1, 1963; COD 9008982"}, {"quantity": "c", "value": 4.73, "conditions": "at an unlisted temperature", "source": "Wyckoff, Crystal Structures, volume 1, 1963; COD 9008982"}], "calculated": {"learned potentials": [{"method": "MACE-MPA-0 (a learned potential that was trained on PBE), at its own relaxed structure and not DFT's", "program": "UPET 0.3.1; MACE 0.3.16; ASE 3.30", "calculation": "a look by learned potentials", "values": {"volume": 34.86}, "minus_measured": {"volume": 2.19}, "vCPU_hours": 0.5, "longest_run": "The learned potentials MACE-MPA-0, PET-MAD, PET-OMat and PET-OMATPES, relaxation in each (96 atoms): 2.2 min on 4 vCPUs (Intel Xeon)", "time_is_shared_with": ["PET-MAD", "PET-OMATPES", "PET-OMat"]}, {"method": "PET-MAD (a learned potential that was trained on r²SCAN), at its own relaxed structure and not DFT's", "program": "UPET 0.3.1; MACE 0.3.16; ASE 3.30", "calculation": "a look by learned potentials", "values": {"volume": 32.49}, "minus_measured": {"volume": -0.18}, "vCPU_hours": 0.5, "longest_run": "The learned potentials MACE-MPA-0, PET-MAD, PET-OMat and PET-OMATPES, relaxation in each (96 atoms): 2.2 min on 4 vCPUs (Intel Xeon)", "time_is_shared_with": ["PET-OMATPES", "PET-OMat", "MACE-MPA-0"]}, {"method": "PET-OMat (a learned potential that was trained on PBE), at its own relaxed structure and not DFT's", "program": "UPET 0.3.1; MACE 0.3.16; ASE 3.30", "calculation": "a look by learned potentials", "values": {"volume": 34.14}, "minus_measured": {"volume": 1.47}, "vCPU_hours": 0.5, "longest_run": "The learned potentials MACE-MPA-0, PET-MAD, PET-OMat and PET-OMATPES, relaxation in each (96 atoms): 2.2 min on 4 vCPUs (Intel Xeon)", "time_is_shared_with": ["PET-MAD", "PET-OMATPES", "MACE-MPA-0"]}, {"method": "PET-OMATPES (a learned potential that was trained on r²SCAN), at its own relaxed structure and not DFT's", "program": "UPET 0.3.1; MACE 0.3.16; ASE 3.30", "calculation": "a look by learned potentials", "values": {"volume": 32.83}, "minus_measured": {"volume": 0.16}, "vCPU_hours": 0.5, "longest_run": "The learned potentials MACE-MPA-0, PET-MAD, PET-OMat and PET-OMATPES, relaxation in each (96 atoms): 2.2 min on 4 vCPUs (Intel Xeon)", "time_is_shared_with": ["PET-MAD", "PET-OMat", "MACE-MPA-0"]}], "the local density approximation": [{"method": "LDA", "program": "our DFT code", "values": {"volume": 28.6, "a": 4.396, "b": 11.812, "c": 4.407}, "minus_measured": {"volume": -4.07, "a": -0.064, "b": -0.578, "c": -0.323}, "volume_above_measured_percent": -12.5, "vCPU_hours": 0.076, "longest_run": "Our DFT code, LDA relaxation (4 atoms, 420 k-points, 7 steps): 29 s on 4 vCPUs (Intel Xeon)"}], "GGAs": [{"method": "AM05", "program": "VASP 6.6.1", "values": {"volume": 31.59, "a": 4.539, "b": 12.219, "c": 4.556}, "minus_measured": {"volume": -1.08, "a": 0.079, "b": -0.171, "c": -0.174}, "volume_above_measured_percent": -3.3}, {"method": "BLYP", "program": "our DFT code", "caution": "Some of these results are doubtful; see the notes after them.", "values": {"volume": 68.74}, "minus_measured": {"volume": 36.07}, "volume_above_measured_percent": 110.4, "vCPU_hours": 0.17, "longest_run": "Our DFT code, BLYP relaxation, unconverged (4 atoms, 64 k-points, 30 steps): 66 s on 4 vCPUs (Intel Xeon)"}, {"method": "PBE", "program": "VASP 6.6.1", "values": {"volume": 34.15, "a": 4.622, "b": 12.648, "c": 4.674}, "minus_measured": {"volume": 1.48, "a": 0.162, "b": 0.258, "c": -0.056}, "volume_above_measured_percent": 4.5}, {"method": "PBE", "program": "our DFT code", "values": {"volume": 34.21, "a": 4.623, "b": 12.655, "c": 4.677}, "minus_measured": {"volume": 1.54, "a": 0.163, "b": 0.265, "c": -0.053}, "volume_above_measured_percent": 4.7, "vCPU_hours": 0.036, "longest_run": "Our DFT code, PBE relaxation (4 atoms, 64 k-points, 10 steps): 12 s on 4 vCPUs (Intel Xeon)"}, {"method": "PBEsol", "program": "our DFT code", "values": {"volume": 30.25, "a": 4.472, "b": 12.033, "c": 4.497}, "minus_measured": {"volume": -2.42, "a": 0.012, "b": -0.357, "c": -0.233}, "volume_above_measured_percent": -7.4, "vCPU_hours": 0.059, "longest_run": "Our DFT code, PBEsol relaxation (4 atoms, 288 k-points, 7 steps): 26 s on 4 vCPUs (Intel Xeon)"}, {"method": "PBEsol", "program": "VASP 6.6.1", "values": {"volume": 30.21, "a": 4.47, "b": 12.026, "c": 4.496}, "minus_measured": {"volume": -2.46, "a": 0.01, "b": -0.364, "c": -0.234}, "volume_above_measured_percent": -7.5}, {"method": "revPBE", "program": "our DFT code", "caution": "Some of these results are doubtful; see the notes after them.", "values": {"volume": 54.87}, "minus_measured": {"volume": 22.2}, "volume_above_measured_percent": 67.9, "vCPU_hours": 0.067, "longest_run": "Our DFT code, revPBE relaxation, unconverged (4 atoms, 64 k-points, 30 steps): 32 s on 4 vCPUs (AMD EPYC)"}, {"method": "RPBE", "program": "our DFT code", "caution": "Some of these results are doubtful; see the notes after them.", "values": {"volume": 50.86, "a": 4.859, "b": 17.141, "c": 4.885}, "minus_measured": {"volume": 18.19, "a": 0.399, "b": 4.751, "c": 0.155}, "volume_above_measured_percent": 55.7, "vCPU_hours": 0.07, "longest_run": "Our DFT code, RPBE relaxation (4 atoms, 64 k-points, 28 steps): 29 s on 4 vCPUs (AMD EPYC)"}], "GGAs with dispersion forces": [{"method": "BEEF-vdW", "program": "VASP 6.6.1", "values": {"volume": 37.13, "a": 4.686, "b": 13.181, "c": 4.808}, "minus_measured": {"volume": 4.46, "a": 0.226, "b": 0.791, "c": 0.078}, "volume_above_measured_percent": 13.6}, {"method": "optB86b-vdW", "program": "VASP 6.6.1", "values": {"volume": 31.73, "a": 4.494, "b": 12.272, "c": 4.602}, "minus_measured": {"volume": -0.94, "a": 0.034, "b": -0.118, "c": -0.128}, "volume_above_measured_percent": -2.9}, {"method": "optB88-vdW", "program": "VASP 6.6.1", "values": {"volume": 32.79, "a": 4.525, "b": 12.437, "c": 4.661}, "minus_measured": {"volume": 0.12, "a": 0.065, "b": 0.047, "c": -0.069}, "volume_above_measured_percent": 0.4}, {"method": "PBE+D3", "program": "our DFT code", "values": {"volume": 31.55, "a": 4.513, "b": 12.22, "c": 4.576}, "minus_measured": {"volume": -1.12, "a": 0.053, "b": -0.17, "c": -0.154}, "volume_above_measured_percent": -3.4, "vCPU_hours": 0.049, "longest_run": "Our DFT code, PBE+D3 relaxation (4 atoms, 288 k-points, 8 steps): 26 s on 4 vCPUs (Intel Xeon)"}, {"method": "rev-vdW-DF2", "program": "VASP 6.6.1", "values": {"volume": 32.16, "a": 4.508, "b": 12.339, "c": 4.624}, "minus_measured": {"volume": -0.51, "a": 0.048, "b": -0.051, "c": -0.106}, "volume_above_measured_percent": -1.6}, {"method": "revPBE+D3", "program": "our DFT code", "values": {"volume": 31.55, "a": 4.508, "b": 12.216, "c": 4.582}, "minus_measured": {"volume": -1.12, "a": 0.048, "b": -0.174, "c": -0.148}, "volume_above_measured_percent": -3.4, "vCPU_hours": 0.059, "longest_run": "Our DFT code, revPBE+D3 relaxation (4 atoms, 288 k-points, 7 steps): 27 s on 4 vCPUs (Intel Xeon)"}, {"method": "rVV10", "program": "VASP 6.6.1", "values": {"volume": 33.01, "a": 4.534, "b": 12.456, "c": 4.676}, "minus_measured": {"volume": 0.34, "a": 0.074, "b": 0.066, "c": -0.054}, "volume_above_measured_percent": 1.0}, {"method": "vdW-DF-cx", "program": "VASP 6.6.1", "values": {"volume": 30.75, "a": 4.457, "b": 12.129, "c": 4.551}, "minus_measured": {"volume": -1.92, "a": -0.003, "b": -0.261, "c": -0.179}, "volume_above_measured_percent": -5.9}, {"method": "vdW-DF2", "program": "VASP 6.6.1", "values": {"volume": 38.27, "a": 4.684, "b": 13.255, "c": 4.931}, "minus_measured": {"volume": 5.6, "a": 0.224, "b": 0.865, "c": 0.201}, "volume_above_measured_percent": 17.1}, {"method": "vdW-DF3-opt2", "program": "VASP 6.6.1", "values": {"volume": 31.71, "a": 4.488, "b": 12.277, "c": 4.604}, "minus_measured": {"volume": -0.96, "a": 0.028, "b": -0.113, "c": -0.126}, "volume_above_measured_percent": -3.0}], "meta-GGAs": [{"method": "LAK", "program": "VASP 6.6.1", "values": {"volume": 37.05, "a": 4.64, "b": 13.216, "c": 4.834}, "minus_measured": {"volume": 4.38, "a": 0.18, "b": 0.826, "c": 0.104}, "volume_above_measured_percent": 13.4}, {"method": "MS2", "program": "VASP 6.6.1", "values": {"volume": 31.46, "a": 4.532, "b": 12.161, "c": 4.566}, "minus_measured": {"volume": -1.21, "a": 0.072, "b": -0.229, "c": -0.164}, "volume_above_measured_percent": -3.7}, {"method": "revTPSS", "program": "VASP 6.6.1", "values": {"volume": 31.07, "a": 4.478, "b": 12.086, "c": 4.593}, "minus_measured": {"volume": -1.6, "a": 0.018, "b": -0.304, "c": -0.137}, "volume_above_measured_percent": -4.9}, {"method": "r²SCAN", "program": "our DFT code", "values": {"volume": 32.54, "a": 4.576, "b": 12.423, "c": 4.579}, "minus_measured": {"volume": -0.13, "a": 0.116, "b": 0.033, "c": -0.151}, "volume_above_measured_percent": -0.4, "vCPU_hours": 0.064, "longest_run": "Our DFT code, r²SCAN relaxation (4 atoms, 64 k-points, 8 steps): 23 s on 4 vCPUs (Intel Xeon)"}, {"method": "r²SCAN", "program": "VASP 6.6.1", "values": {"volume": 32.51, "a": 4.572, "b": 12.427, "c": 4.578}, "minus_measured": {"volume": -0.16, "a": 0.112, "b": 0.037, "c": -0.152}, "volume_above_measured_percent": -0.5}, {"method": "r²SCAN", "program": "ABINIT 10.8.3", "values": {"volume": 32.51, "a": 4.573, "b": 12.417, "c": 4.581}, "minus_measured": {"volume": -0.16, "a": 0.113, "b": 0.027, "c": -0.149}, "volume_above_measured_percent": -0.5}, {"method": "r²SCAN+D3", "program": "our DFT code", "values": {"volume": 31.44, "a": 4.539, "b": 12.247, "c": 4.524}, "minus_measured": {"volume": -1.23, "a": 0.079, "b": -0.143, "c": -0.206}, "volume_above_measured_percent": -3.8, "vCPU_hours": 0.061, "longest_run": "Our DFT code, r²SCAN+D3 relaxation (4 atoms, 64 k-points, 9 steps): 13 s on 4 vCPUs (AMD EPYC)"}, {"method": "r²SCAN+D4", "program": "our DFT code", "values": {"volume": 31.71, "a": 4.548, "b": 12.289, "c": 4.539}, "minus_measured": {"volume": -0.96, "a": 0.088, "b": -0.101, "c": -0.191}, "volume_above_measured_percent": -2.9, "vCPU_hours": 0.068, "longest_run": "Our DFT code, r²SCAN+D4 relaxation (4 atoms, 64 k-points, 8 steps): 24 s on 4 vCPUs (Intel Xeon)"}, {"method": "r²SCAN+rVV10", "program": "our DFT code", "values": {"volume": 31.11, "a": 4.515, "b": 12.204, "c": 4.516}, "minus_measured": {"volume": -1.56, "a": 0.055, "b": -0.186, "c": -0.214}, "volume_above_measured_percent": -4.8, "vCPU_hours": 0.13, "longest_run": "Our DFT code, r²SCAN+rVV10 relaxation (4 atoms, 64 k-points, 9 steps): 51 s on 4 vCPUs (Intel Xeon)"}, {"method": "SCAN", "program": "VASP 6.6.1", "values": {"volume": 32.53, "a": 4.542, "b": 12.482, "c": 4.59}, "minus_measured": {"volume": -0.14, "a": 0.082, "b": 0.092, "c": -0.14}, "volume_above_measured_percent": -0.4}], "hybrid functionals": [{"method": "B3LYP", "program": "our DFT code", "caution": "Some of these results are doubtful; see the notes after them.", "values": {"volume": 63.55}, "minus_measured": {"volume": 30.88}, "volume_above_measured_percent": 94.5, "vCPU_hours": 3.3, "longest_run": "Our DFT code, B3LYP relaxation (4 atoms, 36 k-points, 29 steps): 5.6 min on 16 vCPUs (Intel Xeon)"}, {"method": "HSE06", "program": "our DFT code", "values": {"volume": 33.95, "a": 4.602, "b": 12.666, "c": 4.66}, "minus_measured": {"volume": 1.28, "a": 0.142, "b": 0.276, "c": -0.07}, "volume_above_measured_percent": 3.9, "vCPU_hours": 0.43, "longest_run": "Our DFT code, HSE06 relaxation (4 atoms, 36 k-points, 6 steps): 48 s on 16 vCPUs (AMD EPYC)"}, {"method": "HSE06", "program": "VASP 6.6.1", "values": {"volume": 33.75, "a": 4.578, "b": 12.613, "c": 4.676}, "minus_measured": {"volume": 1.08, "a": 0.118, "b": 0.223, "c": -0.054}, "volume_above_measured_percent": 3.3}, {"method": "HSE06+D3", "program": "our DFT code", "values": {"volume": 30.66, "a": 4.451, "b": 12.124, "c": 4.545}, "minus_measured": {"volume": -2.01, "a": -0.009, "b": -0.266, "c": -0.185}, "volume_above_measured_percent": -6.2, "vCPU_hours": 0.38, "longest_run": "Our DFT code, r²SCAN+rVV10 relaxation (4 atoms, 64 k-points, 9 steps): 51 s on 4 vCPUs (Intel Xeon)"}, {"method": "HSEsol", "program": "our DFT code", "values": {"volume": 30.98, "a": 4.476, "b": 12.175, "c": 4.548}, "minus_measured": {"volume": -1.69, "a": 0.016, "b": -0.215, "c": -0.182}, "volume_above_measured_percent": -5.2, "vCPU_hours": 0.37, "longest_run": "Our DFT code, HSEsol relaxation (4 atoms, 36 k-points, 6 steps): 34 s on 16 vCPUs (AMD EPYC)"}, {"method": "PBE0", "program": "our DFT code", "values": {"volume": 33.87, "a": 4.591, "b": 12.651, "c": 4.666}, "minus_measured": {"volume": 1.2, "a": 0.131, "b": 0.261, "c": -0.064}, "volume_above_measured_percent": 3.7, "vCPU_hours": 0.42, "longest_run": "Our DFT code, PBE0 relaxation (4 atoms, 36 k-points, 7 steps): 61 s on 16 vCPUs (AMD EPYC)"}, {"method": "r²SCAN0", "program": "our DFT code", "values": {"volume": 33.11, "a": 4.546, "b": 12.559, "c": 4.64}, "minus_measured": {"volume": 0.44, "a": 0.086, "b": 0.169, "c": -0.09}, "volume_above_measured_percent": 1.4, "vCPU_hours": 0.4, "longest_run": "Our DFT code, r²SCAN0 relaxation (4 atoms, 36 k-points, 6 steps): 38 s on 16 vCPUs (AMD EPYC)"}, {"method": "r²SCANh", "program": "our DFT code", "values": {"volume": 32.83, "a": 4.558, "b": 12.5, "c": 4.61}, "minus_measured": {"volume": 0.16, "a": 0.098, "b": 0.11, "c": -0.12}, "volume_above_measured_percent": 0.5, "vCPU_hours": 0.43, "longest_run": "Our DFT code, r²SCANh single point with band energies (4 atoms, 144 k-points, bands at 5 k-points): 45 s on 16 vCPUs (Intel Xeon)"}]}, "without_a_value": [{"methods": ["r²SCAN-L in VASP"], "why": "Our set-up doesn't run it."}, {"methods": ["OFR2 in VASP"], "why": "Our set-up doesn't run it."}], "notes_on_the_results": {"notes_on_several_methods": [{"methods": ["BLYP", "revPBE", "RPBE", "B3LYP"], "note": "Its relaxation moved far from the starting structure, so its bonding may differ from the real crystal's."}, {"methods": ["BLYP", "revPBE", "RPBE", "B3LYP"], "note": "Its layers, chains or molecules are all but unbound in this functional, so its volume probably depends on where the relaxation stopped."}]}}